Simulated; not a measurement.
{"formula": "CoTa2O6", "space_group": "P4_2/mnm", "property": "cell", "units": {"volume": "Å³ per atom", "a": "Å", "c": "Å"}, "notes": ["The measured volume is a single paper's, mostly at room temperature, and other papers' can differ from it by 1 or 2%.", "A calculated cell leaves out zero-point and thermal expansion, unless its method names them.", "The starting structure is a measured one from the Crystallography Open Database, with 18 atoms in the primitive cell.", "The ground states with a U are in r²SCAN+U (U = 2.3 eV on Co) and PBE+U (U = 3.32 eV on Co).", "Each ground state has the lowest of a few collinear magnetic orders, which needn't be the real crystal's.", "A method without structure_from relaxed the crystal itself. Its time sums all of its runs on this crystal, with any search of magnetic orders. A method with structure_from starts from that ground state, whose runs its time leaves out, and so does one with relaxed_again_from, which then relaxes the crystal by its own method. Runs on elements and free atoms, which many crystals share, are mostly left out too. Machines differ, so like runs' times can differ severalfold. K-points are counted before symmetry."], "measured": [{"quantity": "volume", "value": 11.43, "conditions": "at an unlisted temperature", "source": "Reimers et al., Journal of Solid State Chemistry 83, 20, 1989; COD 1530640"}, {"quantity": "a", "value": 4.736, "conditions": "at an unlisted temperature", "source": "Reimers et al., Journal of Solid State Chemistry 83, 20, 1989; COD 1530640"}, {"quantity": "c", "value": 9.171, "conditions": "at an unlisted temperature", "source": "Reimers et al., Journal of Solid State Chemistry 83, 20, 1989; COD 1530640"}], "calculated": {"the local density approximation": [{"method": "LDA", "program": "dft", "notes": ["The ground state's runs didn't search the filling of the open d or f shell, so a state of lower energy, perhaps with a gap, may have been missed."], "values": {"volume": 10.93, "a": 4.706, "c": 8.881}, "minus_measured": {"volume": -0.5, "a": -0.03, "c": -0.29}, "volume_above_measured_percent": -4.4, "magnetic_order": "ferromagnetic", "vCPU_hours": 1.7, "longest_run": "LDA single point (36 atoms, 224 k-points, spin-polarised): 1.9 min on 16 vCPUs (Intel Xeon)"}], "GGAs": [{"method": "BLYP", "program": "dft", "values": {"volume": 12.03, "a": 4.842, "c": 9.238}, "minus_measured": {"volume": 0.6, "a": 0.106, "c": 0.067}, "volume_above_measured_percent": 5.3, "magnetic_order": "antiferromagnetic", "vCPU_hours": 1.1, "longest_run": "BLYP single point with band energies (36 atoms, 96 k-points, bands at 91 k-points, spin-polarised): 92 s on 16 vCPUs (AMD EPYC)"}, {"method": "PBE", "program": "dft", "values": {"volume": 11.69, "a": 4.803, "c": 9.121}, "minus_measured": {"volume": 0.26, "a": 0.067, "c": -0.05}, "volume_above_measured_percent": 2.3, "magnetic_order": "antiferromagnetic", "vCPU_hours": 0.91, "longest_run": "PBE single point with band energies (36 atoms, 96 k-points, bands at 62 k-points, spin-polarised): 90 s on 16 vCPUs (Intel Xeon)"}, {"method": "PBEsol", "program": "dft", "values": {"volume": 11.28, "a": 4.75, "c": 8.996}, "minus_measured": {"volume": -0.15, "a": 0.014, "c": -0.175}, "volume_above_measured_percent": -1.3, "magnetic_order": "antiferromagnetic", "vCPU_hours": 1.4, "longest_run": "PBEsol single point with band energies (36 atoms, 96 k-points, bands at 61 k-points, spin-polarised): 1.9 min on 16 vCPUs (Intel Xeon)"}, {"method": "revPBE", "program": "dft", "values": {"volume": 11.91, "a": 4.835, "c": 9.171}, "minus_measured": {"volume": 0.48, "a": 0.099, "c": 0.0}, "volume_above_measured_percent": 4.2, "magnetic_order": "antiferromagnetic", "vCPU_hours": 1.2, "longest_run": "revPBE single point with band energies (36 atoms, 96 k-points, bands at 91 k-points, spin-polarised): 2.2 min on 16 vCPUs (AMD EPYC)"}, {"method": "RPBE", "program": "dft", "values": {"volume": 11.99, "a": 4.847, "c": 9.191}, "minus_measured": {"volume": 0.56, "a": 0.111, "c": 0.02}, "volume_above_measured_percent": 5.0, "magnetic_order": "antiferromagnetic", "vCPU_hours": 1.1, "longest_run": "RPBE single point with band energies (36 atoms, 96 k-points, bands at 91 k-points, spin-polarised): 77 s on 16 vCPUs (AMD EPYC)"}], "GGAs with dispersion forces": [{"method": "PBE+D3", "program": "dft", "caution": "Some of these results are doubtful; see the notes after them.", "values": {"volume": 11.62, "a": 4.781, "c": 9.151}, "minus_measured": {"volume": 0.19, "a": 0.045, "c": -0.02}, "volume_above_measured_percent": 1.7, "magnetic_order": "antiferromagnetic", "vCPU_hours": 1.2, "longest_run": "PBE+D3 single point with band energies (36 atoms, 96 k-points, bands at 62 k-points, spin-polarised): 1.9 min on 16 vCPUs (AMD EPYC)", "notes_on_the_results": {"notes": ["D3's coefficients change steeply with this crystal's size, which may have given it a false cell, energy, modulus or magnetic order."]}}, {"method": "revPBE+D3", "program": "dft", "caution": "Some of these results are doubtful; see the notes after them.", "values": {"volume": 11.64, "a": 4.783, "c": 9.157}, "minus_measured": {"volume": 0.21, "a": 0.047, "c": -0.014}, "volume_above_measured_percent": 1.8, "magnetic_order": "antiferromagnetic", "vCPU_hours": 0.79, "longest_run": "revPBE+D3 single point with band energies (36 atoms, 96 k-points, bands at 62 k-points, spin-polarised): 58 s on 16 vCPUs (AMD EPYC)", "notes_on_the_results": {"notes": ["D3's coefficients change steeply with this crystal's size, which may have given it a false cell, energy, modulus or magnetic order."]}}], "meta-GGAs": [{"method": "r²SCAN", "program": "dft", "values": {"volume": 11.41, "a": 4.747, "c": 9.118}, "minus_measured": {"volume": -0.02, "a": 0.011, "c": -0.053}, "volume_above_measured_percent": -0.1, "magnetic_order": "antiferromagnetic", "vCPU_hours": 1.5, "longest_run": "r²SCAN single point with band energies (36 atoms, 96 k-points, bands at 55 k-points, spin-polarised): 91 s on 16 vCPUs (AMD EPYC)"}, {"method": "r²SCAN+D3", "program": "dft", "values": {"volume": 11.48, "a": 4.745, "c": 9.177}, "minus_measured": {"volume": 0.05, "a": 0.009, "c": 0.006}, "volume_above_measured_percent": 0.4, "magnetic_order": "antiferromagnetic", "vCPU_hours": 1.3, "longest_run": "r²SCAN+D3 single point with band energies (36 atoms, 96 k-points, bands at 55 k-points, spin-polarised): 92 s on 16 vCPUs (Intel Xeon)"}, {"method": "r²SCAN+D4", "program": "dft", "values": {"volume": 11.36, "a": 4.738, "c": 9.11}, "minus_measured": {"volume": -0.07, "a": 0.002, "c": -0.061}, "volume_above_measured_percent": -0.6, "magnetic_order": "antiferromagnetic", "vCPU_hours": 1.6, "longest_run": "r²SCAN+D4 single point with band energies (36 atoms, 96 k-points, bands at 55 k-points, spin-polarised): 80 s on 16 vCPUs (AMD EPYC)"}, {"method": "r²SCAN+rVV10", "program": "dft", "values": {"volume": 11.32, "a": 4.732, "c": 9.103}, "minus_measured": {"volume": -0.11, "a": -0.004, "c": -0.068}, "volume_above_measured_percent": -0.9, "magnetic_order": "antiferromagnetic", "vCPU_hours": 2.0, "longest_run": "r²SCAN+rVV10 single point with band energies (36 atoms, 96 k-points, bands at 55 k-points, spin-polarised): 3.7 min on 16 vCPUs (AMD EPYC)"}], "functionals with a Hubbard U": [{"method": "PBE+U", "program": "dft", "values": {"volume": 11.8, "a": 4.804, "c": 9.206}, "minus_measured": {"volume": 0.37, "a": 0.068, "c": 0.035}, "volume_above_measured_percent": 3.3, "magnetic_order": "antiferromagnetic", "vCPU_hours": 1.7, "longest_run": "PBE+U single point with band energies (36 atoms, 96 k-points, bands at 54 k-points, spin-polarised): 3.3 min on 16 vCPUs (AMD EPYC)"}, {"method": "r²SCAN+U", "program": "dft", "values": {"volume": 11.48, "a": 4.749, "c": 9.162}, "minus_measured": {"volume": 0.05, "a": 0.013, "c": -0.009}, "volume_above_measured_percent": 0.5, "magnetic_order": "antiferromagnetic", "vCPU_hours": 1.3, "longest_run": "r²SCAN+U single point with band energies (36 atoms, 96 k-points, bands at 55 k-points, spin-polarised): 92 s on 16 vCPUs (Intel Xeon)"}], "hybrid functionals": [{"method": "B3LYP", "program": "dft", "values": {"volume": 11.74, "a": 4.786, "c": 9.223}, "minus_measured": {"volume": 0.31, "a": 0.05, "c": 0.052}, "volume_above_measured_percent": 2.7, "magnetic_order": "antiferromagnetic", "vCPU_hours": 6.9, "longest_run": "B3LYP single point (36 atoms, 16 k-points, spin-polarised): 6.2 min on 16 vCPUs (AMD EPYC)"}, {"method": "HSE06", "program": "dft", "values": {"volume": 11.45, "a": 4.748, "c": 9.144}, "minus_measured": {"volume": 0.02, "a": 0.012, "c": -0.027}, "volume_above_measured_percent": 0.2, "magnetic_order": "antiferromagnetic", "vCPU_hours": 7.4, "longest_run": "HSE06 single point (36 atoms, 16 k-points, spin-polarised): 7.1 min on 16 vCPUs (AMD EPYC)"}, {"method": "HSE06+D3", "program": "dft", "caution": "Some of these results are doubtful; see the notes after them.", "values": {"volume": 11.26, "a": 4.719, "c": 9.101}, "minus_measured": {"volume": -0.17, "a": -0.017, "c": -0.07}, "volume_above_measured_percent": -1.5, "magnetic_order": "antiferromagnetic", "vCPU_hours": 6.9, "longest_run": "HSE06+D3 single point (36 atoms, 16 k-points, spin-polarised): 7.2 min on 16 vCPUs (AMD EPYC)", "notes_on_the_results": {"notes": ["D3's coefficients change steeply with this crystal's size, which may have given it a false cell, energy, modulus or magnetic order."]}}, {"method": "HSEsol", "program": "dft", "values": {"volume": 11.2, "a": 4.714, "c": 9.074}, "minus_measured": {"volume": -0.23, "a": -0.022, "c": -0.097}, "volume_above_measured_percent": -2.0, "magnetic_order": "antiferromagnetic", "vCPU_hours": 24, "longest_run": "HSEsol relaxation (36 atoms, 16 k-points, spin-polarised, 5 steps): 30 min on 16 vCPUs (Intel Xeon)"}, {"method": "PBE0", "program": "dft", "values": {"volume": 11.45, "a": 4.747, "c": 9.147}, "minus_measured": {"volume": 0.02, "a": 0.011, "c": -0.024}, "volume_above_measured_percent": 0.2, "magnetic_order": "antiferromagnetic", "vCPU_hours": 9.7, "longest_run": "PBE0 single point (36 atoms, 16 k-points, spin-polarised): 14 min on 16 vCPUs (Intel Xeon)"}, {"method": "r²SCAN0", "program": "dft", "values": {"volume": 11.3, "a": 4.72, "c": 9.134}, "minus_measured": {"volume": -0.13, "a": -0.016, "c": -0.037}, "volume_above_measured_percent": -1.1, "magnetic_order": "antiferromagnetic", "vCPU_hours": 8.7, "longest_run": "r²SCAN0 single point (36 atoms, 16 k-points, spin-polarised): 11 min on 16 vCPUs (Intel Xeon)"}, {"method": "r²SCANh", "program": "dft", "values": {"volume": 11.37, "a": 4.735, "c": 9.129}, "minus_measured": {"volume": -0.06, "a": -0.001, "c": -0.042}, "volume_above_measured_percent": -0.5, "magnetic_order": "antiferromagnetic", "vCPU_hours": 6.5, "longest_run": "r²SCANh single point (36 atoms, 16 k-points, spin-polarised): 8.2 min on 16 vCPUs (AMD EPYC)"}]}}